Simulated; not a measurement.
{"formula": "LaH2", "space_group": "Fm-3m", "property": "formation and cohesive energy", "units": {"formation energy": "eV per atom", "cohesive energy": "eV per atom"}, "notes": ["A measured enthalpy of formation is usually for about 298 K, and from the elements in their standard states. It includes zero-point motion and the heat that the compound and its elements take up from 0 K, which a calculated formation energy leaves out.", "The measured volume is a single paper's, mostly at room temperature, and other papers' can differ from it by 1 or 2%.", "The starting structure is a measured one from the Crystallography Open Database, with 3 atoms in the primitive cell.", "Each ground state has the lowest of a few collinear magnetic orders, which needn't be the real crystal's.", "A method without structure_from relaxed the crystal itself. Its time sums all of its runs on this crystal, with any search of magnetic orders. A method with structure_from starts from that ground state, whose runs its time leaves out, and so does one with relaxed_again_from, which then relaxes the crystal by its own method. Runs on elements and free atoms, which many crystals share, are mostly left out too. Machines differ, so like runs' times can differ severalfold. K-points are counted before symmetry."], "measured": [{"quantity": "enthalpy of formation", "value": -0.719, "conditions": "roughly, taken here to be of the form with space group Fm-3m", "source": "quoted by Yartys et al., arXiv:2005.03410, 2020"}, {"quantity": "cohesive energy", "value": 3.71, "conditions": "as an enthalpy, which we made from the first enthalpy of formation above and the elements' measured enthalpies of atomisation at 298 K", "source": "for the elements, Li, A Compendium of Geochemistry, 2000, Table I-2, mostly from the NBS tables of 1982; Cox et al., CODATA Key Values for Thermodynamics, 1989", "remark": "Vibrations, and the free atoms' spin–orbit coupling, usually put such a value below the cohesive energy that is calculated without them, most of all with light or with heavy elements."}], "calculated": {"learned potentials": [{"method": "MACE-MPA-0 (a learned potential that was trained on PBE), at its own relaxed structure and not DFT's", "program": "UPET 0.3.1; MACE 0.3.16; ASE 3.30", "values": {"formation energy": -0.628}, "minus_measured": {"formation energy": 0.091}, "vCPU_hours": 0.37, "longest_run": "The learned potentials MACE-MPA-0, PET-MAD, PET-OMat and PET-OMATPES, relaxation in each (4 atoms): 41 s on 4 vCPUs (AMD EPYC)", "time_is_shared_with": ["PET-MAD", "PET-OMATPES", "PET-OMat"]}, {"method": "PET-MAD (a learned potential that was trained on r²SCAN), at its own relaxed structure and not DFT's", "program": "UPET 0.3.1; MACE 0.3.16; ASE 3.30", "values": {"formation energy": -0.744}, "minus_measured": {"formation energy": -0.025}, "vCPU_hours": 0.37, "longest_run": "The learned potentials MACE-MPA-0, PET-MAD, PET-OMat and PET-OMATPES, relaxation in each (4 atoms): 41 s on 4 vCPUs (AMD EPYC)", "time_is_shared_with": ["PET-OMATPES", "PET-OMat", "MACE-MPA-0"]}, {"method": "PET-OMat (a learned potential that was trained on PBE), at its own relaxed structure and not DFT's", "program": "UPET 0.3.1; MACE 0.3.16; ASE 3.30", "values": {"formation energy": -0.63}, "minus_measured": {"formation energy": 0.089}, "vCPU_hours": 0.37, "longest_run": "The learned potentials MACE-MPA-0, PET-MAD, PET-OMat and PET-OMATPES, relaxation in each (4 atoms): 41 s on 4 vCPUs (AMD EPYC)", "time_is_shared_with": ["PET-MAD", "PET-OMATPES", "MACE-MPA-0"]}, {"method": "PET-OMATPES (a learned potential that was trained on r²SCAN), at its own relaxed structure and not DFT's", "program": "UPET 0.3.1; MACE 0.3.16; ASE 3.30", "values": {"formation energy": -0.747}, "minus_measured": {"formation energy": -0.028}, "vCPU_hours": 0.37, "longest_run": "The learned potentials MACE-MPA-0, PET-MAD, PET-OMat and PET-OMATPES, relaxation in each (4 atoms): 41 s on 4 vCPUs (AMD EPYC)", "time_is_shared_with": ["PET-MAD", "PET-OMat", "MACE-MPA-0"]}], "the local density approximation": [{"method": "LDA", "program": "our DFT code", "notes": ["Its PAW files were made for PBE, and in tests two programs' LDA formation energies typically differed by 0.01 eV per atom, and by 0.02 in oxides."], "values": {"formation energy": -0.751}, "minus_measured": {"formation energy": -0.032}, "volume_above_measured_percent": -5.3, "magnetic_order": "none", "vCPU_hours": 0.037, "longest_run": "Our DFT code, LDA relaxation (3 atoms, 17×17×17 k-mesh, 5 steps): 8 s on 4 vCPUs (Intel Xeon)"}], "GGAs": [{"method": "AM05", "program": "VASP 6.6.1", "notes": ["H₂ and N₂ may have been run in smaller boxes in this functional, which moves their energies by about 4 and 3 meV per atom."], "values": {"formation energy": -0.606}, "minus_measured": {"formation energy": 0.113}, "volume_above_measured_percent": -2.7, "magnetic_order": "none"}, {"method": "BLYP", "program": "our DFT code", "values": {"formation energy": -0.638}, "minus_measured": {"formation energy": 0.081}, "volume_above_measured_percent": 4.2, "magnetic_order": "none", "vCPU_hours": 0.034, "longest_run": "Our DFT code, BLYP relaxation (3 atoms, 16×16×16 k-mesh, 4 steps): 7 s on 4 vCPUs (AMD EPYC)"}, {"method": "PBE", "program": "VASP 6.6.1", "values": {"formation energy": -0.629}, "minus_measured": {"formation energy": 0.09}, "volume_above_measured_percent": 0.1, "magnetic_order": "none"}, {"method": "PBE", "program": "our DFT code", "values": {"formation energy": -0.628}, "minus_measured": {"formation energy": 0.091}, "volume_above_measured_percent": 0.1, "magnetic_order": "none", "vCPU_hours": 0.037, "longest_run": "Our DFT code, PBE relaxation (3 atoms, 17×17×17 k-mesh, 5 steps): 8 s on 4 vCPUs (Intel Xeon)"}, {"method": "PBEsol", "program": "our DFT code", "values": {"formation energy": -0.673}, "minus_measured": {"formation energy": 0.046}, "volume_above_measured_percent": -3.3, "magnetic_order": "none", "vCPU_hours": 0.032, "longest_run": "Our DFT code, PBEsol relaxation (3 atoms, 17×17×17 k-mesh, 2 steps): 5 s on 4 vCPUs (AMD EPYC)"}, {"method": "PBEsol", "program": "VASP 6.6.1", "values": {"formation energy": -0.675}, "minus_measured": {"formation energy": 0.044}, "volume_above_measured_percent": -3.3, "magnetic_order": "none"}, {"method": "revPBE", "program": "our DFT code", "values": {"formation energy": -0.562}, "minus_measured": {"formation energy": 0.157}, "volume_above_measured_percent": 1.9, "magnetic_order": "none", "vCPU_hours": 0.056, "longest_run": "Our DFT code, revPBE relaxation (3 atoms, 17×17×17 k-mesh, 3 steps): 6 s on 4 vCPUs (AMD EPYC)"}, {"method": "RPBE", "program": "our DFT code", "values": {"formation energy": -0.559}, "minus_measured": {"formation energy": 0.16}, "volume_above_measured_percent": 2.6, "magnetic_order": "none", "vCPU_hours": 0.051, "longest_run": "Our DFT code, RPBE relaxation (3 atoms, 17×17×17 k-mesh, 2 steps): 6 s on 4 vCPUs (Intel Xeon)"}], "GGAs with dispersion forces": [{"method": "BEEF-vdW", "program": "VASP 6.6.1", "values": {"formation energy": -0.593}, "minus_measured": {"formation energy": 0.126}, "volume_above_measured_percent": 1.4, "magnetic_order": "none"}, {"method": "optB86b-vdW", "program": "VASP 6.6.1", "values": {"formation energy": -0.673}, "minus_measured": {"formation energy": 0.046}, "volume_above_measured_percent": -1.5, "magnetic_order": "none"}, {"method": "optB88-vdW", "program": "VASP 6.6.1", "values": {"formation energy": -0.695}, "minus_measured": {"formation energy": 0.024}, "volume_above_measured_percent": -0.4, "magnetic_order": "none"}, {"method": "PBE+D3", "program": "our DFT code", "values": {"formation energy": -0.668}, "minus_measured": {"formation energy": 0.051}, "volume_above_measured_percent": -3.0, "magnetic_order": "none", "vCPU_hours": 0.038, "longest_run": "Our DFT code, PBE+D3 relaxation (3 atoms, 17×17×17 k-mesh, 5 steps): 8 s on 4 vCPUs (AMD EPYC)"}, {"method": "rev-vdW-DF2", "program": "VASP 6.6.1", "values": {"formation energy": -0.666}, "minus_measured": {"formation energy": 0.053}, "volume_above_measured_percent": -1.3, "magnetic_order": "none"}, {"method": "revPBE+D3", "program": "our DFT code", "values": {"formation energy": -0.649}, "minus_measured": {"formation energy": 0.07}, "volume_above_measured_percent": -4.0, "magnetic_order": "none", "vCPU_hours": 0.061, "longest_run": "Our DFT code, revPBE+D3 relaxation (3 atoms, 17×17×17 k-mesh, 5 steps): 8 s on 4 vCPUs (Intel Xeon)"}, {"method": "rVV10", "program": "VASP 6.6.1", "values": {"formation energy": -0.679}, "minus_measured": {"formation energy": 0.04}, "volume_above_measured_percent": 1.6, "magnetic_order": "none"}, {"method": "vdW-DF-cx", "program": "VASP 6.6.1", "values": {"formation energy": -0.655}, "minus_measured": {"formation energy": 0.064}, "volume_above_measured_percent": -2.6, "magnetic_order": "none"}, {"method": "vdW-DF2", "program": "VASP 6.6.1", "values": {"formation energy": -0.706}, "minus_measured": {"formation energy": 0.013}, "volume_above_measured_percent": 6.3, "magnetic_order": "none"}, {"method": "vdW-DF3-opt2", "program": "VASP 6.6.1", "values": {"formation energy": -0.684}, "minus_measured": {"formation energy": 0.035}, "volume_above_measured_percent": -1.7, "magnetic_order": "none"}, {"method": "BEEF-vdW, with its ensemble's spread", "program": "VASP 6.6.1", "relaxed_again_from": "r²SCAN", "uncertainty_of_the_calculation": {"formation energy": 0.11}, "values": {"formation energy": -0.593}, "minus_measured": {"formation energy": 0.126}}], "meta-GGAs": [{"method": "LAK", "program": "VASP 6.6.1", "values": {"formation energy": -0.736}, "minus_measured": {"formation energy": -0.017}, "volume_above_measured_percent": 4.5, "magnetic_order": "ferromagnetic, undecided", "notes_on_the_results": {"notes": ["Its formation energy is from double hcp La (space group P6_3/mmc, antiferromagnetic in LAK, unlike the real metal) and H₂ molecules."]}}, {"method": "MS2", "program": "VASP 6.6.1", "values": {"formation energy": -0.743}, "minus_measured": {"formation energy": -0.024}, "volume_above_measured_percent": -1.4, "magnetic_order": "none"}, {"method": "revTPSS", "program": "VASP 6.6.1", "notes": ["In our tests this functional took one or more elements, which it isn't run on, to energies that seem too low by over 0.1 eV per atom. A compound could do the same."], "values": {"formation energy": -0.703}, "minus_measured": {"formation energy": 0.016}, "volume_above_measured_percent": -0.8, "magnetic_order": "none"}, {"method": "r²SCAN", "program": "our DFT code", "values": {"formation energy": -0.737, "cohesive energy": 3.6}, "minus_measured": {"formation energy": -0.018, "cohesive energy": -0.11}, "volume_above_measured_percent": 0.4, "magnetic_order": "none", "vCPU_hours": 0.039, "longest_run": "Our DFT code, r²SCAN relaxation (3 atoms, 17×17×17 k-mesh, 5 steps): 10 s on 4 vCPUs (AMD EPYC)"}, {"method": "r²SCAN", "program": "VASP 6.6.1", "values": {"formation energy": -0.74, "cohesive energy": 3.61}, "minus_measured": {"formation energy": -0.021, "cohesive energy": -0.1}, "volume_above_measured_percent": 0.4, "magnetic_order": "none"}, {"method": "r²SCAN", "program": "ABINIT 10.8.3", "values": {"formation energy": -0.729}, "minus_measured": {"formation energy": -0.01}, "volume_above_measured_percent": 0.8, "magnetic_order": "none"}, {"method": "r²SCAN+D3", "program": "our DFT code", "values": {"formation energy": -0.758}, "minus_measured": {"formation energy": -0.039}, "volume_above_measured_percent": -1.0, "magnetic_order": "none", "vCPU_hours": 0.041, "longest_run": "Our DFT code, r²SCAN+D3 relaxation (3 atoms, 17×17×17 k-mesh, 5 steps): 9 s on 4 vCPUs (Intel Xeon)"}, {"method": "r²SCAN+D4", "program": "our DFT code", "values": {"formation energy": -0.796}, "minus_measured": {"formation energy": -0.077}, "volume_above_measured_percent": -1.2, "magnetic_order": "none", "vCPU_hours": 0.04, "longest_run": "Our DFT code, r²SCAN+D4 relaxation (3 atoms, 17×17×17 k-mesh, 5 steps): 9 s on 4 vCPUs (Intel Xeon)"}, {"method": "r²SCAN+rVV10", "program": "our DFT code", "values": {"formation energy": -0.752, "cohesive energy": 3.72}, "minus_measured": {"formation energy": -0.033, "cohesive energy": 0.01}, "volume_above_measured_percent": -0.6, "magnetic_order": "none", "vCPU_hours": 0.044, "longest_run": "Our DFT code, r²SCAN+rVV10 relaxation (3 atoms, 17×17×17 k-mesh, 5 steps): 9 s on 4 vCPUs (AMD EPYC)"}, {"method": "SCAN", "program": "VASP 6.6.1", "values": {"formation energy": -0.745}, "minus_measured": {"formation energy": -0.026}, "volume_above_measured_percent": -0.1, "magnetic_order": "none"}], "hybrid functionals": [{"method": "B3LYP", "program": "our DFT code", "values": {"formation energy": -0.749}, "minus_measured": {"formation energy": -0.03}, "volume_above_measured_percent": 3.0, "magnetic_order": "none", "vCPU_hours": 0.25, "longest_run": "Our DFT code, B3LYP relaxation (3 atoms, 8×8×8 k-mesh, 4 steps): 45 s on 16 vCPUs (Intel Xeon)"}, {"method": "HSE06", "program": "our DFT code", "values": {"formation energy": -0.735}, "minus_measured": {"formation energy": -0.016}, "volume_above_measured_percent": -0.3, "magnetic_order": "none", "vCPU_hours": 0.23, "longest_run": "Our DFT code, HSE06 relaxation (3 atoms, 8×8×8 k-mesh, 4 steps): 42 s on 16 vCPUs (Intel Xeon)"}, {"method": "HSE06", "program": "VASP 6.6.1", "values": {"formation energy": -0.74}, "minus_measured": {"formation energy": -0.021}, "volume_above_measured_percent": -0.6, "magnetic_order": "none"}, {"method": "HSE06+D3", "program": "our DFT code", "values": {"formation energy": -0.768}, "minus_measured": {"formation energy": -0.049}, "volume_above_measured_percent": -4.8, "magnetic_order": "none", "vCPU_hours": 0.28, "longest_run": "Our DFT code, HSE06+D3 relaxation (3 atoms, 8×8×8 k-mesh, 5 steps): 52 s on 16 vCPUs (Intel Xeon)"}, {"method": "HSEsol", "program": "our DFT code", "values": {"formation energy": -0.777}, "minus_measured": {"formation energy": -0.058}, "volume_above_measured_percent": -2.5, "magnetic_order": "none", "vCPU_hours": 0.28, "longest_run": "Our DFT code, HSEsol relaxation (3 atoms, 8×8×8 k-mesh, 5 steps): 52 s on 16 vCPUs (AMD EPYC)"}, {"method": "PBE0", "program": "our DFT code", "values": {"formation energy": -0.753}, "minus_measured": {"formation energy": -0.034}, "volume_above_measured_percent": -0.2, "magnetic_order": "none", "vCPU_hours": 0.24, "longest_run": "Our DFT code, PBE0 relaxation (3 atoms, 8×8×8 k-mesh, 4 steps): 44 s on 16 vCPUs (Intel Xeon)"}, {"method": "r²SCAN0", "program": "our DFT code", "values": {"formation energy": -0.821}, "minus_measured": {"formation energy": -0.102}, "volume_above_measured_percent": 0.4, "magnetic_order": "none", "vCPU_hours": 0.11, "longest_run": "Our DFT code, r²SCAN0 relaxation (3 atoms, 8×8×8 k-mesh, 2 steps): 15 s on 16 vCPUs (AMD EPYC)"}, {"method": "r²SCANh", "program": "our DFT code", "values": {"formation energy": -0.773}, "minus_measured": {"formation energy": -0.054}, "volume_above_measured_percent": 0.4, "magnetic_order": "none", "vCPU_hours": 0.1, "longest_run": "Our DFT code, r²SCANh relaxation (3 atoms, 8×8×8 k-mesh, 2 steps): 12 s on 16 vCPUs (AMD EPYC)"}], "the RPA": [{"method": "RPA", "program": "VASP 6.6.1", "structure_from": "r²SCAN", "uncertainty_of_the_calculation": {"formation energy": 0.03}, "notes": ["The RPA's orbitals, r²SCAN's and not PBEsol's, were chosen here partly because they matched measured energies and volumes slightly better, in tests that may have included this crystal."], "values": {"formation energy": -0.66}, "minus_measured": {"formation energy": 0.06}}]}, "without_a_value": [{"methods": ["r²SCAN-L in VASP"], "why": "Our set-up doesn't run it."}, {"methods": ["OFR2 in VASP"], "why": "Our set-up doesn't run it."}, {"methods": ["AFQMC on cohesion, on r²SCAN in our DFT code"], "why": "Our set-up doesn't run it: AFQMC isn't set up for La, for want of an atomic dataset with which its Hartree–Fock and RPA parts are known to be sound."}, {"methods": ["diffusion Monte Carlo on cohesion, on r²SCAN in our DFT code"], "why": "Our set-up doesn't run it: As it's set up here, diffusion Monte Carlo takes only an insulator without moments, and this crystal isn't one."}]}